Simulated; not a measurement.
{"formula": "TmFeO3", "space_group": "Pnma", "property": "cell", "units": {"volume": "Å³ per atom", "a": "Å", "b": "Å", "c": "Å"}, "notes": ["The measured volume is a single paper's, mostly at room temperature, and other papers' can differ from it by 1 or 2%.", "A calculated cell leaves out zero-point and thermal expansion, unless its method names them.", "The starting structure is a measured one from the Crystallography Open Database, with 20 atoms in the primitive cell.", "Our PAW files hold the 4f electrons of Tm in the core, as those of a trivalent ion, so its 4f moments and levels are left out unless a method treats that shell by name.", "The ground states with a U are in r²SCAN+U (U = 2.5 eV on Fe) and PBE+U (U = 3.5 eV on Fe).", "Each ground state has the lowest of a few collinear magnetic orders, which needn't be the real crystal's.", "A method without structure_from relaxed the crystal itself. Its time sums all of its runs on this crystal, with any search of magnetic orders. A method with structure_from starts from that ground state, whose runs its time leaves out, and so does one with relaxed_again_from, which then relaxes the crystal by its own method. Runs on elements and free atoms, which many crystals share, are mostly left out too. Machines differ, so like runs' times can differ severalfold. K-points are counted before symmetry."], "measured": [{"quantity": "volume", "value": 11.1, "conditions": "at an unlisted temperature", "source": "Marezio et al., Acta Crystallographica B 26, 2008, 1970; COD 2107088"}, {"quantity": "a", "value": 5.576, "conditions": "at an unlisted temperature", "source": "Marezio et al., Acta Crystallographica B 26, 2008, 1970; COD 2107088"}, {"quantity": "b", "value": 7.584, "conditions": "at an unlisted temperature", "source": "Marezio et al., Acta Crystallographica B 26, 2008, 1970; COD 2107088"}, {"quantity": "c", "value": 5.251, "conditions": "at an unlisted temperature", "source": "Marezio et al., Acta Crystallographica B 26, 2008, 1970; COD 2107088"}], "calculated": {"the local density approximation": [{"method": "LDA", "program": "dft", "notes": ["The ground state's runs didn't search the filling of the open d or f shell, so a state of lower energy, perhaps with a gap, may have been missed."], "values": {"volume": 9.51, "a": 5.419, "b": 7.137, "c": 4.917}, "minus_measured": {"volume": -1.59, "a": -0.157, "b": -0.447, "c": -0.334}, "volume_above_measured_percent": -14.4, "magnetic_order": "ferromagnetic", "vCPU_hours": 14, "longest_run": "LDA relaxation (80 atoms, 48 k-points, spin-polarised, 6 steps): 14 min on 16 vCPUs (AMD EPYC)"}], "GGAs": [{"method": "BLYP", "program": "dft", "values": {"volume": 11.52, "a": 5.652, "b": 7.724, "c": 5.276}, "minus_measured": {"volume": 0.42, "a": 0.076, "b": 0.14, "c": 0.025}, "volume_above_measured_percent": 3.7, "magnetic_order": "antiferromagnetic", "vCPU_hours": 11, "longest_run": "BLYP relaxation (40 atoms, 48 k-points, spin-polarised, 22 steps): 5.9 min on 16 vCPUs (AMD EPYC)"}, {"method": "PBE", "program": "dft", "values": {"volume": 11.13, "a": 5.611, "b": 7.604, "c": 5.217}, "minus_measured": {"volume": 0.03, "a": 0.035, "b": 0.02, "c": -0.034}, "volume_above_measured_percent": 0.2, "magnetic_order": "antiferromagnetic", "vCPU_hours": 6.3, "longest_run": "PBE relaxation (20 atoms, 180 k-points, spin-polarised, 10 steps): 5.3 min on 16 vCPUs (Intel Xeon)"}, {"method": "PBEsol", "program": "dft", "values": {"volume": 10.65, "a": 5.562, "b": 7.458, "c": 5.135}, "minus_measured": {"volume": -0.45, "a": -0.014, "b": -0.126, "c": -0.116}, "volume_above_measured_percent": -4.1, "magnetic_order": "antiferromagnetic", "vCPU_hours": 15, "longest_run": "PBEsol single point (80 atoms, 24 k-points, spin-polarised, light settings): 12 min on 16 vCPUs (Intel Xeon)"}, {"method": "revPBE", "program": "dft", "values": {"volume": 11.39, "a": 5.634, "b": 7.69, "c": 5.257}, "minus_measured": {"volume": 0.29, "a": 0.058, "b": 0.106, "c": 0.006}, "volume_above_measured_percent": 2.6, "magnetic_order": "antiferromagnetic", "vCPU_hours": 3.8, "longest_run": "revPBE relaxation (20 atoms, 180 k-points, spin-polarised, 14 steps): 1.9 min on 16 vCPUs (AMD EPYC)"}, {"method": "RPBE", "program": "dft", "values": {"volume": 11.49, "a": 5.643, "b": 7.722, "c": 5.272}, "minus_measured": {"volume": 0.39, "a": 0.067, "b": 0.138, "c": 0.021}, "volume_above_measured_percent": 3.4, "magnetic_order": "antiferromagnetic", "vCPU_hours": 5.6, "longest_run": "RPBE relaxation (20 atoms, 200 k-points, spin-polarised, 16 steps): 4.2 min on 16 vCPUs (AMD EPYC)"}], "GGAs with dispersion forces": [{"method": "PBE+D3", "program": "dft", "values": {"volume": 10.93, "a": 5.592, "b": 7.539, "c": 5.183}, "minus_measured": {"volume": -0.17, "a": 0.016, "b": -0.045, "c": -0.068}, "volume_above_measured_percent": -1.6, "magnetic_order": "antiferromagnetic", "vCPU_hours": 11, "longest_run": "PBE+D3 relaxation (20 atoms, 200 k-points, spin-polarised, 14 steps): 16 min on 16 vCPUs (Intel Xeon)"}, {"method": "revPBE+D3", "program": "dft", "values": {"volume": 10.98, "a": 5.596, "b": 7.56, "c": 5.193}, "minus_measured": {"volume": -0.12, "a": 0.02, "b": -0.024, "c": -0.058}, "volume_above_measured_percent": -1.1, "magnetic_order": "antiferromagnetic", "vCPU_hours": 7.2, "longest_run": "revPBE+D3 relaxation (20 atoms, 200 k-points, spin-polarised, 14 steps): 6.5 min on 16 vCPUs (AMD EPYC)"}], "meta-GGAs": [{"method": "r²SCAN", "program": "dft", "values": {"volume": 10.88, "a": 5.558, "b": 7.544, "c": 5.19}, "minus_measured": {"volume": -0.22, "a": -0.018, "b": -0.04, "c": -0.061}, "volume_above_measured_percent": -2.0, "magnetic_order": "antiferromagnetic", "vCPU_hours": 2.2, "longest_run": "r²SCAN single point (40 atoms, 32 k-points, spin-polarised, light settings): 69 s on 16 vCPUs (Intel Xeon)"}, {"method": "r²SCAN+D3", "program": "dft", "values": {"volume": 10.8, "a": 5.55, "b": 7.518, "c": 5.175}, "minus_measured": {"volume": -0.3, "a": -0.026, "b": -0.066, "c": -0.076}, "volume_above_measured_percent": -2.8, "magnetic_order": "antiferromagnetic", "vCPU_hours": 1.9, "longest_run": "r²SCAN+D3 single point (40 atoms, 36 k-points, spin-polarised, light settings): 56 s on 16 vCPUs (Intel Xeon)"}, {"method": "r²SCAN+D4", "program": "dft", "values": {"volume": 10.81, "a": 5.55, "b": 7.526, "c": 5.178}, "minus_measured": {"volume": -0.29, "a": -0.026, "b": -0.058, "c": -0.073}, "volume_above_measured_percent": -2.6, "magnetic_order": "antiferromagnetic", "vCPU_hours": 2.2, "longest_run": "r²SCAN+D4 single point with band energies (20 atoms, 200 k-points, bands at 101 k-points, spin-polarised): 65 s on 16 vCPUs (Intel Xeon)"}, {"method": "r²SCAN+rVV10", "program": "dft", "values": {"volume": 10.78, "a": 5.55, "b": 7.511, "c": 5.172}, "minus_measured": {"volume": -0.32, "a": -0.026, "b": -0.073, "c": -0.079}, "volume_above_measured_percent": -2.9, "magnetic_order": "antiferromagnetic", "vCPU_hours": 1.9, "longest_run": "r²SCAN+rVV10 single point (40 atoms, 32 k-points, spin-polarised, light settings): 56 s on 16 vCPUs (Intel Xeon)"}], "functionals with a Hubbard U": [{"method": "PBE+U", "program": "dft", "values": {"volume": 11.3, "a": 5.604, "b": 7.67, "c": 5.256}, "minus_measured": {"volume": 0.2, "a": 0.028, "b": 0.086, "c": 0.005}, "volume_above_measured_percent": 1.7, "magnetic_order": "antiferromagnetic", "vCPU_hours": 3.5, "longest_run": "PBE+U relaxation (20 atoms, 54 k-points, spin-polarised, 18 steps): 4.5 min on 16 vCPUs (Intel Xeon)"}, {"method": "r²SCAN+U", "program": "dft", "values": {"volume": 10.96, "a": 5.558, "b": 7.574, "c": 5.207}, "minus_measured": {"volume": -0.14, "a": -0.018, "b": -0.01, "c": -0.044}, "volume_above_measured_percent": -1.3, "magnetic_order": "antiferromagnetic", "vCPU_hours": 1.8, "longest_run": "r²SCAN+U single point (40 atoms, 18 k-points, spin-polarised, light settings): 61 s on 4 vCPUs (AMD EPYC)"}], "hybrid functionals": [{"method": "B3LYP", "program": "dft", "values": {"volume": 11.22, "a": 5.584, "b": 7.653, "c": 5.252}, "minus_measured": {"volume": 0.12, "a": 0.008, "b": 0.069, "c": 0.001}, "volume_above_measured_percent": 1.1, "magnetic_order": "antiferromagnetic", "vCPU_hours": 9.5, "longest_run": "B3LYP relaxation (20 atoms, 24 k-points, spin-polarised, 7 steps): 9.5 min on 16 vCPUs (AMD EPYC)"}, {"method": "HSE06", "program": "dft", "values": {"volume": 10.91, "a": 5.541, "b": 7.566, "c": 5.205}, "minus_measured": {"volume": -0.19, "a": -0.035, "b": -0.018, "c": -0.046}, "volume_above_measured_percent": -1.7, "magnetic_order": "antiferromagnetic", "vCPU_hours": 10, "longest_run": "HSE06 relaxation (20 atoms, 24 k-points, spin-polarised, 5 steps): 11 min on 16 vCPUs (AMD EPYC)"}, {"method": "HSE06+D3", "program": "dft", "values": {"volume": 10.69, "a": 5.516, "b": 7.501, "c": 5.168}, "minus_measured": {"volume": -0.41, "a": -0.06, "b": -0.083, "c": -0.083}, "volume_above_measured_percent": -3.7, "magnetic_order": "antiferromagnetic", "vCPU_hours": 11, "longest_run": "HSE06+D3 relaxation (20 atoms, 24 k-points, spin-polarised, 5 steps): 9.8 min on 16 vCPUs (AMD EPYC)"}, {"method": "HSEsol", "program": "dft", "values": {"volume": 10.63, "a": 5.505, "b": 7.488, "c": 5.158}, "minus_measured": {"volume": -0.47, "a": -0.071, "b": -0.096, "c": -0.093}, "volume_above_measured_percent": -4.2, "magnetic_order": "antiferromagnetic", "vCPU_hours": 9.5, "longest_run": "HSEsol relaxation (20 atoms, 24 k-points, spin-polarised, 6 steps): 8.7 min on 16 vCPUs (AMD EPYC)"}, {"method": "PBE0", "program": "dft", "values": {"volume": 10.91, "a": 5.542, "b": 7.564, "c": 5.205}, "minus_measured": {"volume": -0.19, "a": -0.034, "b": -0.02, "c": -0.046}, "volume_above_measured_percent": -1.7, "magnetic_order": "antiferromagnetic", "vCPU_hours": 9.6, "longest_run": "PBE0 relaxation (20 atoms, 24 k-points, spin-polarised, 5 steps): 8.4 min on 16 vCPUs (Intel Xeon)"}, {"method": "r²SCAN0", "program": "dft", "values": {"volume": 10.76, "a": 5.52, "b": 7.526, "c": 5.183}, "minus_measured": {"volume": -0.34, "a": -0.056, "b": -0.058, "c": -0.068}, "volume_above_measured_percent": -3.0, "magnetic_order": "antiferromagnetic", "vCPU_hours": 9.7, "longest_run": "r²SCAN0 relaxation (20 atoms, 24 k-points, spin-polarised, 5 steps): 9.3 min on 16 vCPUs (AMD EPYC)"}, {"method": "r²SCANh", "program": "dft", "values": {"volume": 10.83, "a": 5.542, "b": 7.536, "c": 5.188}, "minus_measured": {"volume": -0.27, "a": -0.034, "b": -0.048, "c": -0.063}, "volume_above_measured_percent": -2.4, "magnetic_order": "antiferromagnetic", "vCPU_hours": 8.2, "longest_run": "r²SCANh relaxation (20 atoms, 24 k-points, spin-polarised, 4 steps): 6.0 min on 16 vCPUs (Intel Xeon)"}]}}